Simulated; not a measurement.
{"formula": "Na2Ti2Sb2O", "space_group": "I4/mmm", "property": "cell", "units": {"volume": "Å³ per atom", "a": "Å", "c": "Å"}, "notes": ["The measured volume is a single paper's, mostly at room temperature, and other papers' can differ from it by 1 or 2%.", "A calculated cell leaves out zero-point and thermal expansion, unless its method names them.", "The starting structure is a measured one from the Crystallography Open Database, with 7 atoms in the primitive cell.", "Each ground state has the lowest of a few collinear magnetic orders, which needn't be the real crystal's.", "A method without structure_from relaxed the crystal itself. Its time sums all of its runs on this crystal, with any search of magnetic orders. A method with structure_from starts from that ground state, whose runs its time leaves out, and so does one with relaxed_again_from, which then relaxes the crystal by its own method. Runs on elements and free atoms, which many crystals share, are mostly left out too. Machines differ, so like runs' times can differ severalfold. K-points are counted before symmetry."], "notes_on_several_methods": [{"methods": ["BLYP", "PBE", "PBEsol", "revPBE", "RPBE", "BEEF-vdW", "optB88-vdW", "PBE+D3", "revPBE+D3", "rVV10", "vdW-DF2", "LAK", "MS2", "revTPSS", "r²SCAN", "r²SCAN+D3", "r²SCAN+D4", "r²SCAN+rVV10", "SCAN"], "note": "The ground state's runs didn't search the filling of the open d or f shell, so a state of lower energy, perhaps with a gap, may have been missed."}], "measured": [{"quantity": "volume", "value": 20.4, "conditions": "at an unlisted temperature", "source": "Ozawa et al., Journal of Solid State Chemistry 153, 275, 2000; COD 1521710"}, {"quantity": "a", "value": 4.153, "conditions": "at an unlisted temperature", "source": "Ozawa et al., Journal of Solid State Chemistry 153, 275, 2000; COD 1521710"}, {"quantity": "c", "value": 16.56, "conditions": "at an unlisted temperature", "source": "Ozawa et al., Journal of Solid State Chemistry 153, 275, 2000; COD 1521710"}], "calculated": {"the local density approximation": [{"method": "LDA", "program": "our DFT code", "values": {"volume": 19.13, "a": 4.043, "c": 16.388}, "minus_measured": {"volume": -1.27, "a": -0.11, "c": -0.172}, "volume_above_measured_percent": -6.2, "magnetic_order": "none", "vCPU_hours": 0.21, "longest_run": "Our DFT code, LDA relaxation (7 atoms, 400 k-points, 5 steps): 19 s on 4 vCPUs (Intel Xeon)"}], "GGAs": [{"method": "AM05", "program": "VASP 6.6.1", "values": {"volume": 20.05, "a": 4.093, "c": 16.756}, "minus_measured": {"volume": -0.35, "a": -0.06, "c": 0.196}, "volume_above_measured_percent": -1.7, "magnetic_order": "none"}, {"method": "BLYP", "program": "our DFT code", "values": {"volume": 21.54, "a": 4.212, "c": 16.999}, "minus_measured": {"volume": 1.14, "a": 0.059, "c": 0.439}, "volume_above_measured_percent": 5.6, "magnetic_order": "antiferromagnetic", "vCPU_hours": 1.4, "longest_run": "Our DFT code, BLYP single point with band energies (14 atoms, 288 k-points, bands at 225 k-points, spin-polarised): 1.7 min on 16 vCPUs (Intel Xeon)"}, {"method": "PBE", "program": "our DFT code", "values": {"volume": 20.72, "a": 4.152, "c": 16.824}, "minus_measured": {"volume": 0.32, "a": -0.001, "c": 0.264}, "volume_above_measured_percent": 1.6, "magnetic_order": "antiferromagnetic", "vCPU_hours": 1.6, "longest_run": "Our DFT code, PBE relaxation (14 atoms, 288 k-points, spin-polarised, 3 steps): 69 s on 16 vCPUs (Intel Xeon)"}, {"method": "PBEsol", "program": "our DFT code", "values": {"volume": 19.94, "a": 4.088, "c": 16.7}, "minus_measured": {"volume": -0.46, "a": -0.065, "c": 0.14}, "volume_above_measured_percent": -2.3, "magnetic_order": "antiferromagnetic", "vCPU_hours": 0.89, "longest_run": "Our DFT code, PBEsol relaxation (14 atoms, 288 k-points, spin-polarised, 6 steps): 57 s on 16 vCPUs (AMD EPYC)"}, {"method": "revPBE", "program": "our DFT code", "values": {"volume": 21.34, "a": 4.192, "c": 17.005}, "minus_measured": {"volume": 0.94, "a": 0.039, "c": 0.445}, "volume_above_measured_percent": 4.6, "magnetic_order": "antiferromagnetic", "vCPU_hours": 1.4, "longest_run": "Our DFT code, revPBE single point with band energies (14 atoms, 288 k-points, bands at 225 k-points, spin-polarised): 1.7 min on 16 vCPUs (Intel Xeon)"}, {"method": "RPBE", "program": "our DFT code", "values": {"volume": 21.49, "a": 4.205, "c": 17.021}, "minus_measured": {"volume": 1.09, "a": 0.052, "c": 0.461}, "volume_above_measured_percent": 5.4, "magnetic_order": "antiferromagnetic", "vCPU_hours": 1.4, "longest_run": "Our DFT code, RPBE single point with band energies (14 atoms, 288 k-points, bands at 225 k-points, spin-polarised): 82 s on 16 vCPUs (AMD EPYC)"}], "GGAs with dispersion forces": [{"method": "BEEF-vdW", "program": "VASP 6.6.1", "values": {"volume": 20.91, "a": 4.187, "c": 16.698}, "minus_measured": {"volume": 0.51, "a": 0.034, "c": 0.138}, "volume_above_measured_percent": 2.5, "magnetic_order": "antiferromagnetic"}, {"method": "optB86b-vdW", "program": "VASP 6.6.1", "values": {"volume": 20.14, "a": 4.117, "c": 16.633}, "minus_measured": {"volume": -0.26, "a": -0.036, "c": 0.073}, "volume_above_measured_percent": -1.3, "magnetic_order": "none"}, {"method": "optB88-vdW", "program": "VASP 6.6.1", "values": {"volume": 20.33, "a": 4.14, "c": 16.599}, "minus_measured": {"volume": -0.07, "a": -0.013, "c": 0.039}, "volume_above_measured_percent": -0.4, "magnetic_order": "ferromagnetic, undecided"}, {"method": "PBE+D3", "program": "our DFT code", "values": {"volume": 19.59, "a": 4.105, "c": 16.276}, "minus_measured": {"volume": -0.81, "a": -0.048, "c": -0.284}, "volume_above_measured_percent": -4.0, "magnetic_order": "antiferromagnetic", "vCPU_hours": 1.9, "longest_run": "Our DFT code, PBE+D3 relaxation (14 atoms, 400 k-points, spin-polarised, 4 steps): 97 s on 16 vCPUs (AMD EPYC)"}, {"method": "rev-vdW-DF2", "program": "VASP 6.6.1", "values": {"volume": 20.2, "a": 4.118, "c": 16.678}, "minus_measured": {"volume": -0.2, "a": -0.035, "c": 0.118}, "volume_above_measured_percent": -1.0, "magnetic_order": "none"}, {"method": "revPBE+D3", "program": "our DFT code", "values": {"volume": 19.2, "a": 4.097, "c": 16.016}, "minus_measured": {"volume": -1.2, "a": -0.056, "c": -0.544}, "volume_above_measured_percent": -5.9, "magnetic_order": "antiferromagnetic", "vCPU_hours": 1.5, "longest_run": "Our DFT code, revPBE+D3 relaxation (14 atoms, 400 k-points, spin-polarised, 4 steps): 68 s on 16 vCPUs (AMD EPYC)"}, {"method": "rVV10", "program": "VASP 6.6.1", "values": {"volume": 20.76, "a": 4.174, "c": 16.682}, "minus_measured": {"volume": 0.36, "a": 0.021, "c": 0.122}, "volume_above_measured_percent": 1.8, "magnetic_order": "antiferromagnetic"}, {"method": "vdW-DF-cx", "program": "VASP 6.6.1", "values": {"volume": 20.13, "a": 4.105, "c": 16.725}, "minus_measured": {"volume": -0.27, "a": -0.048, "c": 0.165}, "volume_above_measured_percent": -1.3, "magnetic_order": "none"}, {"method": "vdW-DF2", "program": "VASP 6.6.1", "values": {"volume": 21.75, "a": 4.247, "c": 16.884}, "minus_measured": {"volume": 1.35, "a": 0.094, "c": 0.324}, "volume_above_measured_percent": 6.6, "magnetic_order": "antiferromagnetic"}, {"method": "vdW-DF3-opt2", "program": "VASP 6.6.1", "values": {"volume": 20.07, "a": 4.11, "c": 16.635}, "minus_measured": {"volume": -0.33, "a": -0.043, "c": 0.075}, "volume_above_measured_percent": -1.6, "magnetic_order": "none"}], "meta-GGAs": [{"method": "LAK", "program": "VASP 6.6.1", "values": {"volume": 20.94, "a": 4.215, "c": 16.501}, "minus_measured": {"volume": 0.54, "a": 0.062, "c": -0.059}, "volume_above_measured_percent": 2.7, "magnetic_order": "antiferromagnetic"}, {"method": "MS2", "program": "VASP 6.6.1", "notes": ["In our tests on magnetic metals, MS2's runs in VASP on one structure settled in states up to 0.17 eV per atom apart."], "values": {"volume": 20.3, "a": 4.142, "c": 16.569}, "minus_measured": {"volume": -0.1, "a": -0.011, "c": 0.009}, "volume_above_measured_percent": -0.5, "magnetic_order": "antiferromagnetic"}, {"method": "r²SCAN", "program": "our DFT code", "values": {"volume": 20.48, "a": 4.168, "c": 16.51}, "minus_measured": {"volume": 0.08, "a": 0.015, "c": -0.05}, "volume_above_measured_percent": 0.4, "magnetic_order": "antiferromagnetic", "vCPU_hours": 2.0, "longest_run": "Our DFT code, r²SCAN single point with band energies (28 atoms, 144 k-points, bands at 114 k-points, spin-polarised): 82 s on 16 vCPUs (AMD EPYC)"}, {"method": "r²SCAN", "program": "VASP 6.6.1", "values": {"volume": 20.43, "a": 4.168, "c": 16.461}, "minus_measured": {"volume": 0.03, "a": 0.015, "c": -0.099}, "volume_above_measured_percent": 0.1, "magnetic_order": "antiferromagnetic"}, {"method": "r²SCAN+D3", "program": "our DFT code", "values": {"volume": 19.95, "a": 4.146, "c": 16.251}, "minus_measured": {"volume": -0.45, "a": -0.007, "c": -0.309}, "volume_above_measured_percent": -2.2, "magnetic_order": "antiferromagnetic", "vCPU_hours": 2.9, "longest_run": "Our DFT code, r²SCAN+D3 single point with band energies (28 atoms, 180 k-points, bands at 117 k-points, spin-polarised): 4.1 min on 16 vCPUs (Intel Xeon)"}, {"method": "r²SCAN+D4", "program": "our DFT code", "values": {"volume": 20.28, "a": 4.158, "c": 16.421}, "minus_measured": {"volume": -0.12, "a": 0.005, "c": -0.139}, "volume_above_measured_percent": -0.6, "magnetic_order": "antiferromagnetic", "vCPU_hours": 2.1, "longest_run": "Our DFT code, r²SCAN+D4 relaxation (28 atoms, 75 k-points, spin-polarised, 5 steps): 1.7 min on 16 vCPUs (Intel Xeon)"}, {"method": "r²SCAN+rVV10", "program": "our DFT code", "values": {"volume": 20.21, "a": 4.155, "c": 16.388}, "minus_measured": {"volume": -0.19, "a": 0.002, "c": -0.172}, "volume_above_measured_percent": -1.0, "magnetic_order": "antiferromagnetic", "vCPU_hours": 3.0, "longest_run": "Our DFT code, r²SCAN+rVV10 single point (28 atoms, 144 k-points, spin-polarised): 2.1 min on 16 vCPUs (Intel Xeon)"}, {"method": "SCAN", "program": "VASP 6.6.1", "values": {"volume": 20.22, "a": 4.153, "c": 16.412}, "minus_measured": {"volume": -0.18, "a": 0.0, "c": -0.148}, "volume_above_measured_percent": -0.9, "magnetic_order": "antiferromagnetic"}], "hybrid functionals": [{"method": "B3LYP", "program": "our DFT code", "values": {"volume": 21.37, "a": 4.242, "c": 16.625}, "minus_measured": {"volume": 0.97, "a": 0.089, "c": 0.065}, "volume_above_measured_percent": 4.7, "magnetic_order": "ferromagnetic, undecided", "vCPU_hours": 11, "longest_run": "Our DFT code, B3LYP single point (28 atoms, 18 k-points, spin-polarised): 7.7 min on 32 vCPUs (AMD EPYC)"}, {"method": "HSE06", "program": "our DFT code", "values": {"volume": 20.68, "a": 4.198, "c": 16.432}, "minus_measured": {"volume": 0.28, "a": 0.045, "c": -0.128}, "volume_above_measured_percent": 1.4, "magnetic_order": "ferromagnetic, undecided", "vCPU_hours": 28, "longest_run": "Our DFT code, HSE06 relaxation (28 atoms, 18 k-points, spin-polarised, 4 steps): 21 min on 32 vCPUs (AMD EPYC)"}, {"method": "HSE06+D3", "program": "our DFT code", "values": {"volume": 19.05, "a": 4.095, "c": 15.907}, "minus_measured": {"volume": -1.35, "a": -0.058, "c": -0.653}, "volume_above_measured_percent": -6.6, "magnetic_order": "antiferromagnetic, undecided", "vCPU_hours": 33, "longest_run": "Our DFT code, HSE06+D3 relaxation (28 atoms, 18 k-points, spin-polarised, 8 steps): 29 min on 32 vCPUs (AMD EPYC)"}, {"method": "HSEsol", "program": "our DFT code", "values": {"volume": 19.95, "a": 4.121, "c": 16.453}, "minus_measured": {"volume": -0.45, "a": -0.032, "c": -0.107}, "volume_above_measured_percent": -2.2, "magnetic_order": "ferrimagnetic, undecided", "vCPU_hours": 65, "longest_run": "Our DFT code, HSEsol relaxation (28 atoms, 18 k-points, spin-polarised, 5 steps): 72 min on 32 vCPUs (Intel Xeon)", "notes_on_the_results": {"notes": ["Its ground state is ferrimagnetic by opposed spins, unequal in size or number, on sites that are all alike in the starting structure."]}}, {"method": "PBE0", "program": "our DFT code", "values": {"volume": 20.75, "a": 4.204, "c": 16.437}, "minus_measured": {"volume": 0.35, "a": 0.051, "c": -0.123}, "volume_above_measured_percent": 1.7, "magnetic_order": "ferromagnetic, undecided", "vCPU_hours": 38, "longest_run": "Our DFT code, PBE0 relaxation (28 atoms, 18 k-points, spin-polarised, 7 steps): 34 min on 32 vCPUs (Intel Xeon)"}, {"method": "r²SCAN0", "program": "our DFT code", "values": {"volume": 20.65, "a": 4.207, "c": 16.336}, "minus_measured": {"volume": 0.25, "a": 0.054, "c": -0.224}, "volume_above_measured_percent": 1.2, "magnetic_order": "ferromagnetic, undecided", "vCPU_hours": 33, "longest_run": "Our DFT code, r²SCAN0 single point (28 atoms, 18 k-points, spin-polarised): 22 min on 32 vCPUs (AMD EPYC)"}, {"method": "r²SCANh", "program": "our DFT code", "values": {"volume": 20.46, "a": 4.164, "c": 16.519}, "minus_measured": {"volume": 0.06, "a": 0.011, "c": -0.041}, "volume_above_measured_percent": 0.3, "magnetic_order": "antiferromagnetic, undecided", "vCPU_hours": 23, "longest_run": "Our DFT code, r²SCANh relaxation (28 atoms, 18 k-points, spin-polarised, 4 steps): 15 min on 32 vCPUs (AMD EPYC)"}]}, "without_a_value": [{"methods": ["OFR2 in VASP"], "why": "Our set-up doesn't run it."}]}